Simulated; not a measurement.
{"formula": "Cu", "space_group": "Fm-3m", "property": "formation and cohesive energy", "units": {"cohesive energy": "eV per atom"}, "notes": ["A measured cohesive energy includes spin–orbit coupling, which usually lowers it, and which matters only with heavier elements. Zero-point motion, which a calculated one leaves out, lowers it too, unless that has been taken out.", "The measured volume is a single paper's, mostly at room temperature, and other papers' can differ from it by 1 or 2%.", "The starting structure is a measured one from the Crystallography Open Database, with 1 atom in the primitive cell.", "A method without structure_from relaxed the crystal itself. Its time sums all of its runs on this crystal, with any search of magnetic orders. A method with structure_from starts from that ground state, whose runs its time leaves out, and so does one with relaxed_again_from, which then relaxes the crystal by its own method. Runs on elements and free atoms, which many crystals share, are mostly left out too. Machines differ, so like runs' times can differ severalfold. K-points are counted before symmetry."], "measured": [{"quantity": "cohesive energy", "value": 3.51, "conditions": "with the zero-point energy taken out", "source": "quoted by Jana and Śmiga, arXiv:2611.38481, 2026"}], "calculated": {"meta-GGAs": [{"method": "r²SCAN", "program": "our DFT code", "values": {"cohesive energy": 3.89}, "minus_measured": {"cohesive energy": 0.38}, "volume_above_measured_percent": -3.0, "vCPU_hours": 0.017, "longest_run": "Our DFT code, r²SCAN relaxation (1 atom, 20×20×20 k-mesh, 4 steps): 4 s on 4 vCPUs (Intel Xeon)"}, {"method": "r²SCAN", "program": "VASP 6.6.1", "values": {"cohesive energy": 3.89}, "minus_measured": {"cohesive energy": 0.38}, "volume_above_measured_percent": -3.3}, {"method": "r²SCAN+rVV10", "program": "our DFT code", "values": {"cohesive energy": 4.13}, "minus_measured": {"cohesive energy": 0.62}, "volume_above_measured_percent": -4.3, "vCPU_hours": 0.02, "longest_run": "Our DFT code, r²SCAN+rVV10 relaxation (1 atom, 26×26×26 k-mesh, 4 steps): 6 s on 4 vCPUs (AMD EPYC)"}]}}